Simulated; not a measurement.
{"formula": "BaSO4", "space_group": "Pnma", "property": "cell", "units": {"volume": "Å³ per atom", "a": "Å", "b": "Å", "c": "Å"}, "notes": ["The measured volume is a single paper's, mostly at room temperature, and other papers' can differ from it by 1 or 2%.", "A calculated cell leaves out zero-point and thermal expansion, unless its method names them.", "The starting structure is a measured one from the Crystallography Open Database, with 24 atoms in the primitive cell.", "A method without structure_from relaxed the crystal itself. Its time sums all of its runs on this crystal, with any search of magnetic orders. A method with structure_from starts from that ground state, whose runs its time leaves out, and so does one with relaxed_again_from, which then relaxes the crystal by its own method. Runs on elements and free atoms, which many crystals share, are mostly left out too. Machines differ, so like runs' times can differ severalfold. K-points are counted before symmetry."], "measured": [{"quantity": "volume", "value": 14.44, "conditions": "at 293 K", "source": "Paulsen et al., Zeitschrift für Kristallographie - New Crystal Structures, 2023; COD 8107510"}, {"quantity": "a", "value": 8.881, "conditions": "at 293 K", "source": "Paulsen et al., Zeitschrift für Kristallographie - New Crystal Structures, 2023; COD 8107510"}, {"quantity": "b", "value": 5.454, "conditions": "at 293 K", "source": "Paulsen et al., Zeitschrift für Kristallographie - New Crystal Structures, 2023; COD 8107510"}, {"quantity": "c", "value": 7.157, "conditions": "at 293 K", "source": "Paulsen et al., Zeitschrift für Kristallographie - New Crystal Structures, 2023; COD 8107510"}], "calculated": {"learned potentials": [{"method": "MACE-MPA-0 (a learned potential that was trained on PBE), at its own relaxed structure and not DFT's", "program": "UPET 0.3.1; MACE 0.3.16; ASE 3.30", "calculation": "a look by learned potentials", "values": {"volume": 15.23}, "minus_measured": {"volume": 0.79}, "vCPU_hours": 0.7, "longest_run": "The learned potentials MACE-MPA-0, PET-MAD, PET-OMat and PET-OMATPES, relaxation in each (91 atoms): 3.9 min on 4 vCPUs (Intel Xeon)", "time_is_shared_with": ["PET-MAD", "PET-OMATPES", "PET-OMat"]}, {"method": "PET-MAD (a learned potential that was trained on r²SCAN), at its own relaxed structure and not DFT's", "program": "UPET 0.3.1; MACE 0.3.16; ASE 3.30", "calculation": "a look by learned potentials", "values": {"volume": 14.49}, "minus_measured": {"volume": 0.05}, "vCPU_hours": 0.7, "longest_run": "The learned potentials MACE-MPA-0, PET-MAD, PET-OMat and PET-OMATPES, relaxation in each (91 atoms): 3.9 min on 4 vCPUs (Intel Xeon)", "time_is_shared_with": ["PET-OMATPES", "PET-OMat", "MACE-MPA-0"]}, {"method": "PET-OMat (a learned potential that was trained on PBE), at its own relaxed structure and not DFT's", "program": "UPET 0.3.1; MACE 0.3.16; ASE 3.30", "calculation": "a look by learned potentials", "values": {"volume": 15.2}, "minus_measured": {"volume": 0.76}, "vCPU_hours": 0.7, "longest_run": "The learned potentials MACE-MPA-0, PET-MAD, PET-OMat and PET-OMATPES, relaxation in each (91 atoms): 3.9 min on 4 vCPUs (Intel Xeon)", "time_is_shared_with": ["PET-MAD", "PET-OMATPES", "MACE-MPA-0"]}, {"method": "PET-OMATPES (a learned potential that was trained on r²SCAN), at its own relaxed structure and not DFT's", "program": "UPET 0.3.1; MACE 0.3.16; ASE 3.30", "calculation": "a look by learned potentials", "values": {"volume": 14.41}, "minus_measured": {"volume": -0.03}, "vCPU_hours": 0.7, "longest_run": "The learned potentials MACE-MPA-0, PET-MAD, PET-OMat and PET-OMATPES, relaxation in each (91 atoms): 3.9 min on 4 vCPUs (Intel Xeon)", "time_is_shared_with": ["PET-MAD", "PET-OMat", "MACE-MPA-0"]}], "the local density approximation": [{"method": "LDA", "program": "our DFT code", "values": {"volume": 13.57, "a": 8.73, "b": 5.312, "c": 7.02}, "minus_measured": {"volume": -0.87, "a": -0.151, "b": -0.142, "c": -0.137}, "volume_above_measured_percent": -6.1, "vCPU_hours": 0.15, "longest_run": "Our DFT code, LDA relaxation (24 atoms, 36 k-points, 8 steps): 55 s on 4 vCPUs (AMD EPYC)"}], "GGAs": [{"method": "AM05", "program": "VASP 6.6.1", "values": {"volume": 14.61, "a": 8.906, "b": 5.476, "c": 7.188}, "minus_measured": {"volume": 0.17, "a": 0.025, "b": 0.022, "c": 0.031}, "volume_above_measured_percent": 1.1}, {"method": "BLYP", "program": "our DFT code", "values": {"volume": 15.73, "a": 9.073, "b": 5.664, "c": 7.344}, "minus_measured": {"volume": 1.29, "a": 0.192, "b": 0.21, "c": 0.187}, "volume_above_measured_percent": 8.9, "vCPU_hours": 0.17, "longest_run": "Our DFT code, BLYP relaxation (24 atoms, 36 k-points, 10 steps): 60 s on 4 vCPUs (AMD EPYC)"}, {"method": "PBE", "program": "VASP 6.6.1", "values": {"volume": 15.08, "a": 8.984, "b": 5.548, "c": 7.259}, "minus_measured": {"volume": 0.64, "a": 0.103, "b": 0.094, "c": 0.102}, "volume_above_measured_percent": 4.4}, {"method": "PBE", "program": "our DFT code", "values": {"volume": 15.1, "a": 8.984, "b": 5.553, "c": 7.263}, "minus_measured": {"volume": 0.66, "a": 0.103, "b": 0.099, "c": 0.106}, "volume_above_measured_percent": 4.5, "vCPU_hours": 0.28, "longest_run": "Our DFT code, PBE relaxation (24 atoms, 36 k-points, 8 steps): 1.9 min on 4 vCPUs (Intel Xeon)"}, {"method": "PBEsol", "program": "our DFT code", "values": {"volume": 14.25, "a": 8.847, "b": 5.419, "c": 7.133}, "minus_measured": {"volume": -0.19, "a": -0.034, "b": -0.035, "c": -0.024}, "volume_above_measured_percent": -1.4, "vCPU_hours": 0.14, "longest_run": "Our DFT code, PBEsol relaxation (24 atoms, 36 k-points, 8 steps): 43 s on 4 vCPUs (AMD EPYC)"}, {"method": "PBEsol", "program": "VASP 6.6.1", "values": {"volume": 14.26, "a": 8.848, "b": 5.42, "c": 7.134}, "minus_measured": {"volume": -0.18, "a": -0.033, "b": -0.034, "c": -0.023}, "volume_above_measured_percent": -1.3}, {"method": "revPBE", "program": "our DFT code", "values": {"volume": 15.8, "a": 9.104, "b": 5.657, "c": 7.364}, "minus_measured": {"volume": 1.36, "a": 0.223, "b": 0.203, "c": 0.207}, "volume_above_measured_percent": 9.4, "vCPU_hours": 0.2, "longest_run": "Our DFT code, revPBE relaxation (24 atoms, 36 k-points, 9 steps): 67 s on 4 vCPUs (AMD EPYC)"}, {"method": "RPBE", "program": "our DFT code", "values": {"volume": 16.04, "a": 9.143, "b": 5.692, "c": 7.398}, "minus_measured": {"volume": 1.6, "a": 0.262, "b": 0.238, "c": 0.241}, "volume_above_measured_percent": 11.1, "vCPU_hours": 0.18, "longest_run": "Our DFT code, RPBE relaxation (24 atoms, 36 k-points, 11 steps): 63 s on 4 vCPUs (AMD EPYC)"}, {"method": "PBEsol, at 300 K with vibrations, on the crystal relaxed again in that", "program": "Our DFT code; the learned potential PET-OMAD; the learned potential PET-MAD; the learned potential PET-OMat", "relaxed_again_from": "r²SCAN", "calculation": "quasi-harmonic phonons", "notes": ["Learned potentials only chose its wavevectors and screened its stability."], "values": {"volume": 14.61}, "details": {"volume": "and 14.25 without them"}, "minus_measured": {"volume": 0.17}, "vCPU_hours": 1.9, "longest_run": "Our DFT code, PBEsol relaxation (24 atoms, 36 k-points, 9 steps): 46 s on 4 vCPUs (AMD EPYC)"}], "GGAs with dispersion forces": [{"method": "BEEF-vdW", "program": "VASP 6.6.1", "values": {"volume": 15.37, "a": 9.027, "b": 5.595, "c": 7.302}, "minus_measured": {"volume": 0.93, "a": 0.146, "b": 0.141, "c": 0.145}, "volume_above_measured_percent": 6.4}, {"method": "optB86b-vdW", "program": "VASP 6.6.1", "values": {"volume": 14.38, "a": 8.873, "b": 5.437, "c": 7.154}, "minus_measured": {"volume": -0.06, "a": -0.008, "b": -0.017, "c": -0.003}, "volume_above_measured_percent": -0.4}, {"method": "optB88-vdW", "program": "VASP 6.6.1", "values": {"volume": 14.51, "a": 8.893, "b": 5.461, "c": 7.172}, "minus_measured": {"volume": 0.07, "a": 0.012, "b": 0.007, "c": 0.015}, "volume_above_measured_percent": 0.5}, {"method": "PBE+D3", "program": "our DFT code", "values": {"volume": 14.61, "a": 8.896, "b": 5.483, "c": 7.185}, "minus_measured": {"volume": 0.17, "a": 0.015, "b": 0.029, "c": 0.028}, "volume_above_measured_percent": 1.1, "vCPU_hours": 0.23, "longest_run": "Our DFT code, PBE+D3 relaxation (24 atoms, 36 k-points, 7 steps): 93 s on 4 vCPUs (Intel Xeon)"}, {"method": "rev-vdW-DF2", "program": "VASP 6.6.1", "values": {"volume": 14.45, "a": 8.884, "b": 5.448, "c": 7.164}, "minus_measured": {"volume": 0.01, "a": 0.003, "b": -0.006, "c": 0.007}, "volume_above_measured_percent": 0.0}, {"method": "revPBE+D3", "program": "our DFT code", "values": {"volume": 14.8, "a": 8.921, "b": 5.52, "c": 7.212}, "minus_measured": {"volume": 0.36, "a": 0.04, "b": 0.066, "c": 0.055}, "volume_above_measured_percent": 2.4, "vCPU_hours": 0.16, "longest_run": "Our DFT code, revPBE+D3 relaxation (24 atoms, 36 k-points, 7 steps): 53 s on 4 vCPUs (AMD EPYC)"}, {"method": "rVV10", "program": "VASP 6.6.1", "values": {"volume": 14.63, "a": 8.924, "b": 5.473, "c": 7.19}, "minus_measured": {"volume": 0.19, "a": 0.043, "b": 0.019, "c": 0.033}, "volume_above_measured_percent": 1.3}, {"method": "vdW-DF-cx", "program": "VASP 6.6.1", "values": {"volume": 14.29, "a": 8.867, "b": 5.416, "c": 7.139}, "minus_measured": {"volume": -0.15, "a": -0.014, "b": -0.038, "c": -0.018}, "volume_above_measured_percent": -1.1}, {"method": "vdW-DF2", "program": "VASP 6.6.1", "values": {"volume": 15.45, "a": 9.051, "b": 5.604, "c": 7.312}, "minus_measured": {"volume": 1.01, "a": 0.17, "b": 0.15, "c": 0.155}, "volume_above_measured_percent": 7.0}, {"method": "vdW-DF3-opt2", "program": "VASP 6.6.1", "values": {"volume": 14.32, "a": 8.864, "b": 5.428, "c": 7.144}, "minus_measured": {"volume": -0.12, "a": -0.017, "b": -0.026, "c": -0.013}, "volume_above_measured_percent": -0.9}], "meta-GGAs": [{"method": "LAK", "program": "VASP 6.6.1", "values": {"volume": 14.66, "a": 8.949, "b": 5.467, "c": 7.194}, "minus_measured": {"volume": 0.22, "a": 0.068, "b": 0.013, "c": 0.037}, "volume_above_measured_percent": 1.5}, {"method": "MS2", "program": "VASP 6.6.1", "values": {"volume": 14.52, "a": 8.908, "b": 5.449, "c": 7.178}, "minus_measured": {"volume": 0.08, "a": 0.027, "b": -0.005, "c": 0.021}, "volume_above_measured_percent": 0.5}, {"method": "revTPSS", "program": "VASP 6.6.1", "values": {"volume": 14.63, "a": 8.938, "b": 5.457, "c": 7.198}, "minus_measured": {"volume": 0.19, "a": 0.057, "b": 0.003, "c": 0.041}, "volume_above_measured_percent": 1.3}, {"method": "r²SCAN", "program": "our DFT code", "values": {"volume": 14.52, "a": 8.906, "b": 5.453, "c": 7.176}, "minus_measured": {"volume": 0.08, "a": 0.025, "b": -0.001, "c": 0.019}, "volume_above_measured_percent": 0.5, "vCPU_hours": 0.25, "longest_run": "Our DFT code, r²SCAN relaxation (24 atoms, 36 k-points, 7 steps): 65 s on 4 vCPUs (Intel Xeon 6975P-C)"}, {"method": "r²SCAN", "program": "VASP 6.6.1", "values": {"volume": 14.52, "a": 8.907, "b": 5.452, "c": 7.176}, "minus_measured": {"volume": 0.08, "a": 0.026, "b": -0.002, "c": 0.019}, "volume_above_measured_percent": 0.5}, {"method": "r²SCAN", "program": "ABINIT 10.8.3", "values": {"volume": 14.66, "a": 8.931, "b": 5.474, "c": 7.195}, "minus_measured": {"volume": 0.22, "a": 0.05, "b": 0.02, "c": 0.038}, "volume_above_measured_percent": 1.5}, {"method": "r²SCAN+D3", "program": "our DFT code", "values": {"volume": 14.3, "a": 8.869, "b": 5.42, "c": 7.141}, "minus_measured": {"volume": -0.14, "a": -0.012, "b": -0.034, "c": -0.016}, "volume_above_measured_percent": -1.0, "vCPU_hours": 0.28, "longest_run": "Our DFT code, r²SCAN+D3 single point (24 atoms, 36 k-points, spin-polarised): 46 s on 4 vCPUs (AMD EPYC)"}, {"method": "r²SCAN+D4", "program": "our DFT code", "values": {"volume": 14.34, "a": 8.872, "b": 5.428, "c": 7.147}, "minus_measured": {"volume": -0.1, "a": -0.009, "b": -0.026, "c": -0.01}, "volume_above_measured_percent": -0.7, "vCPU_hours": 0.23, "longest_run": "Our DFT code, r²SCAN+D4 single point (24 atoms, 36 k-points, spin-polarised): 37 s on 4 vCPUs (AMD EPYC)"}, {"method": "r²SCAN+rVV10", "program": "our DFT code", "values": {"volume": 14.21, "a": 8.855, "b": 5.405, "c": 7.125}, "minus_measured": {"volume": -0.23, "a": -0.026, "b": -0.049, "c": -0.032}, "volume_above_measured_percent": -1.6, "vCPU_hours": 0.54, "longest_run": "Our DFT code, r²SCAN+rVV10 relaxation (24 atoms, 36 k-points, 9 steps): 65 s on 16 vCPUs (AMD EPYC)"}, {"method": "SCAN", "program": "VASP 6.6.1", "values": {"volume": 14.42, "a": 8.882, "b": 5.445, "c": 7.156}, "minus_measured": {"volume": -0.02, "a": 0.001, "b": -0.009, "c": -0.001}, "volume_above_measured_percent": -0.2}, {"method": "r²SCAN, at 300 K with vibrations", "program": "Our DFT code; the learned potential PET-OMAD; the learned potential PET-MAD; the learned potential PET-OMat", "structure_from": "r²SCAN", "calculation": "quasi-harmonic phonons", "notes": ["Learned potentials only chose its wavevectors and screened its stability."], "values": {"volume": 14.84}, "details": {"volume": "and 14.52 without them"}, "minus_measured": {"volume": 0.4}, "vCPU_hours": 3.9, "longest_run": "Our DFT code, r²SCAN single point (24 atoms, 72 k-points): 42 s on 4 vCPUs (Intel Xeon)"}], "hybrid functionals": [{"method": "B3LYP", "program": "our DFT code", "values": {"volume": 15.22, "a": 8.981, "b": 5.597, "c": 7.266}, "minus_measured": {"volume": 0.78, "a": 0.1, "b": 0.143, "c": 0.109}, "volume_above_measured_percent": 5.4, "vCPU_hours": 1.4, "longest_run": "Our DFT code, B3LYP relaxation (24 atoms, 12 k-points, 8 steps): 3.3 min on 16 vCPUs (AMD EPYC)"}, {"method": "HSE06", "program": "our DFT code", "values": {"volume": 14.72, "a": 8.91, "b": 5.509, "c": 7.199}, "minus_measured": {"volume": 0.28, "a": 0.029, "b": 0.055, "c": 0.042}, "volume_above_measured_percent": 1.9, "vCPU_hours": 1.6, "longest_run": "Our DFT code, HSE06 relaxation (24 atoms, 12 k-points, 8 steps): 4.1 min on 16 vCPUs (AMD EPYC)"}, {"method": "HSE06", "program": "VASP 6.6.1", "values": {"volume": 14.71, "a": 8.909, "b": 5.506, "c": 7.196}, "minus_measured": {"volume": 0.27, "a": 0.028, "b": 0.052, "c": 0.039}, "volume_above_measured_percent": 1.8}, {"method": "HSE06+D3", "program": "our DFT code", "values": {"volume": 14.15, "a": 8.81, "b": 5.424, "c": 7.108}, "minus_measured": {"volume": -0.29, "a": -0.071, "b": -0.03, "c": -0.049}, "volume_above_measured_percent": -2.0, "vCPU_hours": 1.6, "longest_run": "Our DFT code, HSE06+D3 relaxation (24 atoms, 12 k-points, 7 steps): 2.8 min on 16 vCPUs (AMD EPYC)"}, {"method": "HSEsol", "program": "our DFT code", "values": {"volume": 14.11, "a": 8.807, "b": 5.411, "c": 7.105}, "minus_measured": {"volume": -0.33, "a": -0.074, "b": -0.043, "c": -0.052}, "volume_above_measured_percent": -2.3, "vCPU_hours": 4.0, "longest_run": "Our DFT code, HSEsol relaxation (24 atoms, 12 k-points, 8 steps): 13 min on 16 vCPUs (Intel Xeon)"}, {"method": "PBE0", "program": "our DFT code", "values": {"volume": 14.69, "a": 8.904, "b": 5.505, "c": 7.194}, "minus_measured": {"volume": 0.25, "a": 0.023, "b": 0.051, "c": 0.037}, "volume_above_measured_percent": 1.7, "vCPU_hours": 2.1, "longest_run": "Our DFT code, PBE0 relaxation (24 atoms, 12 k-points, 7 steps): 6.0 min on 16 vCPUs (AMD EPYC)"}, {"method": "r²SCAN0", "program": "our DFT code", "values": {"volume": 14.35, "a": 8.851, "b": 5.447, "c": 7.141}, "minus_measured": {"volume": -0.09, "a": -0.03, "b": -0.007, "c": -0.016}, "volume_above_measured_percent": -0.7, "vCPU_hours": 1.6, "longest_run": "Our DFT code, r²SCAN0 relaxation (24 atoms, 12 k-points, 6 steps): 3.8 min on 16 vCPUs (Intel Xeon)"}, {"method": "r²SCANh", "program": "our DFT code", "values": {"volume": 14.45, "a": 8.886, "b": 5.45, "c": 7.162}, "minus_measured": {"volume": 0.01, "a": 0.005, "b": -0.004, "c": 0.005}, "volume_above_measured_percent": 0.1, "vCPU_hours": 1.6, "longest_run": "Our DFT code, r²SCANh relaxation (24 atoms, 12 k-points, 7 steps): 3.9 min on 16 vCPUs (AMD EPYC)"}], "quantum Monte Carlo and coupled clusters": [{"method": "AFQMC", "program": "Our DFT code; VASP 6.6.1", "structure_from": "r²SCAN", "calculation": "AFQMC on the volume", "qualified_as": {"volume": "in a supercell of 24 atoms, carried to the infinite crystal by the RPA"}, "uncertainty_of_the_calculation": {"volume": 0.17}, "notes": ["Our DFT code calculated the energy by auxiliary-field quantum Monte Carlo (AFQMC) at 13.14, 14.52 and 16.05 Å³ per atom, in a supercell of 24 atoms at one k-point, with a basis made from PBEsol's orbitals. VASP carried it to the infinite crystal by the random-phase approximation (RPA) on Hartree–Fock orbitals. The cell's shape changes as it does under a slight pressure in r²SCAN. At each volume, r²SCAN relaxed the atoms."], "values": {"volume": 14.22}, "minus_measured": {"volume": -0.22}}]}, "without_a_value": [{"methods": ["r²SCAN-L in VASP"], "why": "Our set-up doesn't run it."}, {"methods": ["OFR2 in VASP"], "why": "Our set-up doesn't run it."}]}